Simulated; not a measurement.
{"formula": "YB6", "space_group": "Pm-3m", "property": "Sommerfeld coefficient", "units": {"Sommerfeld coefficient": "mJ/(mol K²)"}, "notes": ["A measured coefficient includes the enhancement of the electrons' mass by phonons and by spin fluctuations.", "A value from a ground state's bands leaves out spin–orbit coupling.", "The starting structure is a calculated one from the Materials Project, with 7 atoms in the primitive cell.", "A method without structure_from relaxed the crystal itself. Its time sums all of its runs on this crystal, with any search of magnetic orders. A method with structure_from starts from that ground state, whose runs its time leaves out, and so does one with relaxed_again_from, which then relaxes the crystal by its own method. Runs on elements and free atoms, which many crystals share, are mostly left out too. Machines differ, so like runs' times can differ severalfold. K-points are counted before symmetry."], "measured": [{"quantity": "Sommerfeld coefficient", "value": 4.06, "conditions": "from 1.2 to 7.5 K, from the normal state's heat capacity, on a single crystal", "source": "Lortz et al., arXiv:cond-mat/0510572, 2005"}], "calculated": {"the local density approximation": [{"method": "LDA's bands alone, averaged over about 0.1 eV", "program": "our DFT code", "values": {"Sommerfeld coefficient": 1.89}, "minus_measured": {"Sommerfeld coefficient": -2.17}, "vCPU_hours": 0.014, "longest_run": "Our DFT code, LDA relaxation (7 atoms, 9×9×9 k-mesh, 5 steps): 4 s on 4 vCPUs (AMD EPYC)"}], "GGAs": [{"method": "BLYP's bands alone, averaged over about 0.1 eV", "program": "our DFT code", "values": {"Sommerfeld coefficient": 2.01}, "minus_measured": {"Sommerfeld coefficient": -2.05}, "vCPU_hours": 0.013, "longest_run": "Our DFT code, BLYP relaxation (7 atoms, 9×9×9 k-mesh, 6 steps): 4 s on 4 vCPUs (AMD EPYC)"}, {"method": "PBE's bands alone, averaged over about 0.1 eV", "program": "our DFT code", "values": {"Sommerfeld coefficient": 1.98}, "minus_measured": {"Sommerfeld coefficient": -2.08}, "vCPU_hours": 0.013, "longest_run": "Our DFT code, PBE relaxation (7 atoms, 9×9×9 k-mesh, 5 steps): 4 s on 4 vCPUs (AMD EPYC)"}, {"method": "PBEsol's bands alone, averaged over about 0.1 eV", "program": "our DFT code", "values": {"Sommerfeld coefficient": 1.94}, "minus_measured": {"Sommerfeld coefficient": -2.12}, "vCPU_hours": 0.014, "longest_run": "Our DFT code, PBEsol relaxation (7 atoms, 9×9×9 k-mesh, 4 steps): 3 s on 4 vCPUs (AMD EPYC)"}, {"method": "revPBE's bands alone, averaged over about 0.1 eV", "program": "our DFT code", "values": {"Sommerfeld coefficient": 1.95}, "minus_measured": {"Sommerfeld coefficient": -2.11}, "vCPU_hours": 0.014, "longest_run": "Our DFT code, revPBE relaxation (7 atoms, 9×9×9 k-mesh, 6 steps): 4 s on 4 vCPUs (AMD EPYC)"}, {"method": "RPBE's bands alone, averaged over about 0.1 eV", "program": "our DFT code", "values": {"Sommerfeld coefficient": 1.96}, "minus_measured": {"Sommerfeld coefficient": -2.1}, "vCPU_hours": 0.016, "longest_run": "Our DFT code, RPBE relaxation (7 atoms, 9×9×9 k-mesh, 6 steps): 5 s on 4 vCPUs (AMD EPYC)"}], "GGAs with dispersion forces": [{"method": "BEEF-vdW's bands alone, averaged over about 0.1 eV", "program": "VASP 6.6.1", "values": {"Sommerfeld coefficient": 1.99}, "minus_measured": {"Sommerfeld coefficient": -2.07}}, {"method": "optB86b-vdW's bands alone, averaged over about 0.1 eV", "program": "VASP 6.6.1", "values": {"Sommerfeld coefficient": 1.97}, "minus_measured": {"Sommerfeld coefficient": -2.09}}, {"method": "PBE+D3's bands alone, averaged over about 0.1 eV", "program": "our DFT code", "values": {"Sommerfeld coefficient": 1.93}, "minus_measured": {"Sommerfeld coefficient": -2.13}, "vCPU_hours": 0.014, "longest_run": "Our DFT code, PBE+D3 relaxation (7 atoms, 9×9×9 k-mesh, 4 steps): 3 s on 4 vCPUs (AMD EPYC)"}, {"method": "rev-vdW-DF2's bands alone, averaged over about 0.1 eV", "program": "VASP 6.6.1", "values": {"Sommerfeld coefficient": 1.96}, "minus_measured": {"Sommerfeld coefficient": -2.1}}, {"method": "revPBE+D3's bands alone, averaged over about 0.1 eV", "program": "our DFT code", "values": {"Sommerfeld coefficient": 1.92}, "minus_measured": {"Sommerfeld coefficient": -2.14}, "vCPU_hours": 0.014, "longest_run": "Our DFT code, revPBE+D3 relaxation (7 atoms, 9×9×9 k-mesh, 4 steps): 3 s on 4 vCPUs (AMD EPYC)"}, {"method": "rVV10's bands alone, averaged over about 0.1 eV", "program": "VASP 6.6.1", "values": {"Sommerfeld coefficient": 1.98}, "minus_measured": {"Sommerfeld coefficient": -2.08}}, {"method": "vdW-DF-cx's bands alone, averaged over about 0.1 eV", "program": "VASP 6.6.1", "values": {"Sommerfeld coefficient": 1.96}, "minus_measured": {"Sommerfeld coefficient": -2.1}}, {"method": "vdW-DF2's bands alone, averaged over about 0.1 eV", "program": "VASP 6.6.1", "values": {"Sommerfeld coefficient": 2.07}, "minus_measured": {"Sommerfeld coefficient": -1.99}}, {"method": "vdW-DF3-opt2's bands alone, averaged over about 0.1 eV", "program": "VASP 6.6.1", "values": {"Sommerfeld coefficient": 1.94}, "minus_measured": {"Sommerfeld coefficient": -2.12}}], "meta-GGAs": [{"method": "LAK's bands alone, averaged over about 0.1 eV", "program": "VASP 6.6.1", "values": {"Sommerfeld coefficient": 1.88}, "minus_measured": {"Sommerfeld coefficient": -2.18}}, {"method": "MS2's bands alone, averaged over about 0.1 eV", "program": "VASP 6.6.1", "values": {"Sommerfeld coefficient": 1.88}, "minus_measured": {"Sommerfeld coefficient": -2.18}}, {"method": "revTPSS's bands alone, averaged over about 0.1 eV", "program": "VASP 6.6.1", "values": {"Sommerfeld coefficient": 1.91}, "minus_measured": {"Sommerfeld coefficient": -2.15}}, {"method": "r²SCAN's bands alone, averaged over about 0.1 eV", "program": "our DFT code", "values": {"Sommerfeld coefficient": 1.88}, "minus_measured": {"Sommerfeld coefficient": -2.18}, "vCPU_hours": 0.039, "longest_run": "Our DFT code, r²SCAN relaxation (7 atoms, 9×9×9 k-mesh, 5 steps): 11 s on 4 vCPUs (AMD EPYC)"}, {"method": "r²SCAN's bands alone, averaged over about 0.1 eV", "program": "VASP 6.6.1", "values": {"Sommerfeld coefficient": 1.87}, "minus_measured": {"Sommerfeld coefficient": -2.19}}, {"method": "r²SCAN+D3's bands alone, averaged over about 0.1 eV", "program": "our DFT code", "values": {"Sommerfeld coefficient": 1.86}, "minus_measured": {"Sommerfeld coefficient": -2.2}, "vCPU_hours": 0.019, "longest_run": "Our DFT code, r²SCAN+D3 relaxation (7 atoms, 9×9×9 k-mesh, 4 steps): 4 s on 4 vCPUs (AMD EPYC)"}, {"method": "r²SCAN+D4's bands alone, averaged over about 0.1 eV", "program": "our DFT code", "values": {"Sommerfeld coefficient": 1.87}, "minus_measured": {"Sommerfeld coefficient": -2.19}, "vCPU_hours": 0.021, "longest_run": "Our DFT code, r²SCAN+D4 relaxation (7 atoms, 9×9×9 k-mesh, 5 steps): 6 s on 4 vCPUs (AMD EPYC)"}, {"method": "r²SCAN+rVV10's bands alone, averaged over about 0.1 eV", "program": "our DFT code", "values": {"Sommerfeld coefficient": 1.88}, "minus_measured": {"Sommerfeld coefficient": -2.18}, "vCPU_hours": 0.027, "longest_run": "Our DFT code, r²SCAN+rVV10 relaxation (7 atoms, 9×9×9 k-mesh, 5 steps): 8 s on 4 vCPUs (AMD EPYC)"}, {"method": "SCAN's bands alone, averaged over about 0.1 eV", "program": "VASP 6.6.1", "values": {"Sommerfeld coefficient": 1.86}, "minus_measured": {"Sommerfeld coefficient": -2.2}}]}, "without_a_value": [{"methods": ["AM05 in VASP"], "why": "Our set-up doesn't run it."}, {"methods": ["optB88-vdW in VASP"], "why": "Our set-up doesn't run it."}, {"methods": ["OFR2 in VASP"], "why": "Our set-up doesn't run it."}]}